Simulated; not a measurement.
{"formula": "Rb4Ge(P2S6)2", "space_group": "C2/c", "property": "cell", "units": {"volume": "Å³ per atom", "a": "Å", "b": "Å", "c": "Å", "β": "degrees"}, "notes": ["The measured volume is a single paper's, mostly at room temperature, and other papers' can differ from it by 1 or 2%.", "A calculated cell leaves out zero-point and thermal expansion, unless its method names them.", "The starting structure is a measured one from the Crystallography Open Database, with 42 atoms in the primitive cell.", "The measured cell has been carried to the calculated one's setting, which needn't be its paper's.", "A method without structure_from relaxed the crystal itself. Its time sums all of its runs on this crystal, with any search of magnetic orders. A method with structure_from starts from that ground state, whose runs its time leaves out, and so does one with relaxed_again_from, which then relaxes the crystal by its own method. Runs on elements and free atoms, which many crystals share, are mostly left out too. Machines differ, so like runs' times can differ severalfold. K-points are counted before symmetry."], "measured": [{"quantity": "volume", "value": 27.35, "conditions": "at an unlisted temperature", "source": "Morris et al., Journal of the American Chemical Society, 2012; COD 4119039"}, {"quantity": "a", "value": 12.322, "conditions": "at an unlisted temperature", "source": "Morris et al., Journal of the American Chemical Society, 2012; COD 4119039"}, {"quantity": "b", "value": 8.046, "conditions": "at an unlisted temperature", "source": "Morris et al., Journal of the American Chemical Society, 2012; COD 4119039"}, {"quantity": "c", "value": 23.574, "conditions": "at an unlisted temperature", "source": "Morris et al., Journal of the American Chemical Society, 2012; COD 4119039"}, {"quantity": "β", "value": 100.62, "conditions": "at an unlisted temperature", "source": "Morris et al., Journal of the American Chemical Society, 2012; COD 4119039"}], "calculated": {"the local density approximation": [{"method": "LDA", "program": "our DFT code", "values": {"volume": 24.7, "a": 11.693, "b": 7.817, "c": 22.989, "β": 99.09}, "minus_measured": {"volume": -2.65, "a": -0.629, "b": -0.229, "c": -0.585, "β": -1.53}, "volume_above_measured_percent": -9.7, "vCPU_hours": 0.94, "longest_run": "Our DFT code, LDA relaxation (42 atoms, 9 k-points, 10 steps): 82 s on 16 vCPUs (Intel Xeon)"}], "GGAs": [{"method": "AM05", "program": "VASP 6.6.1", "values": {"volume": 30.46, "a": 12.904, "b": 8.406, "c": 24.142, "β": 102.34}, "minus_measured": {"volume": 3.11, "a": 0.582, "b": 0.36, "c": 0.568, "β": 1.72}, "volume_above_measured_percent": 11.4}, {"method": "BLYP", "program": "our DFT code", "values": {"volume": 34.49, "a": 13.627, "b": 8.711, "c": 25.026, "β": 102.77}, "minus_measured": {"volume": 7.14, "a": 1.305, "b": 0.665, "c": 1.452, "β": 2.15}, "volume_above_measured_percent": 26.1, "vCPU_hours": 0.67, "longest_run": "Our DFT code, BLYP single point with band energies (42 atoms, 9 k-points, bands at 36 k-points): 39 s on 16 vCPUs (AMD EPYC)"}, {"method": "PBE", "program": "VASP 6.6.1", "values": {"volume": 30.72, "a": 12.918, "b": 8.406, "c": 24.268, "β": 101.68}, "minus_measured": {"volume": 3.37, "a": 0.596, "b": 0.36, "c": 0.694, "β": 1.06}, "volume_above_measured_percent": 12.3}, {"method": "PBE", "program": "our DFT code", "values": {"volume": 30.73, "a": 12.92, "b": 8.405, "c": 24.288, "β": 101.82}, "minus_measured": {"volume": 3.38, "a": 0.598, "b": 0.359, "c": 0.714, "β": 1.2}, "volume_above_measured_percent": 12.4, "vCPU_hours": 0.38, "longest_run": "Our DFT code, PBE single point with band energies (42 atoms, 9 k-points, bands at 41 k-points): 18 s on 16 vCPUs (AMD EPYC)"}, {"method": "PBEsol", "program": "our DFT code", "values": {"volume": 27.35, "a": 12.227, "b": 8.101, "c": 23.58, "β": 100.38}, "minus_measured": {"volume": 0.0, "a": -0.095, "b": 0.055, "c": 0.006, "β": -0.24}, "volume_above_measured_percent": 0.0, "vCPU_hours": 0.36, "longest_run": "Our DFT code, PBEsol single point with band energies (42 atoms, 9 k-points, bands at 41 k-points): 23 s on 16 vCPUs (AMD EPYC)"}, {"method": "PBEsol", "program": "VASP 6.6.1", "values": {"volume": 27.4, "a": 12.248, "b": 8.098, "c": 23.59, "β": 100.43}, "minus_measured": {"volume": 0.05, "a": -0.074, "b": 0.052, "c": 0.016, "β": -0.19}, "volume_above_measured_percent": 0.2}, {"method": "revPBE", "program": "our DFT code", "caution": "Some of these results are doubtful; see the notes after them.", "values": {"volume": 35.89}, "minus_measured": {"volume": 8.54}, "volume_above_measured_percent": 31.2, "vCPU_hours": 0.58, "longest_run": "Our DFT code, revPBE relaxation (42 atoms, 9 k-points, 17 steps): 28 s on 16 vCPUs (AMD EPYC)", "notes_on_the_results": {"notes": ["Its relaxation moved far from the starting structure, so its bonding may differ from the real crystal's."]}}, {"method": "RPBE", "program": "our DFT code", "values": {"volume": 35.35, "a": 13.85, "b": 8.763, "c": 25.257, "β": 104.37}, "minus_measured": {"volume": 8.0, "a": 1.528, "b": 0.717, "c": 1.683, "β": 3.75}, "volume_above_measured_percent": 29.3, "vCPU_hours": 0.75, "longest_run": "Our DFT code, RPBE single point with band energies (42 atoms, 9 k-points, bands at 36 k-points): 41 s on 16 vCPUs (AMD EPYC)"}], "GGAs with dispersion forces": [{"method": "BEEF-vdW", "program": "VASP 6.6.1", "values": {"volume": 30.17, "a": 12.82, "b": 8.304, "c": 24.284, "β": 101.41}, "minus_measured": {"volume": 2.82, "a": 0.498, "b": 0.258, "c": 0.71, "β": 0.79}, "volume_above_measured_percent": 10.3}, {"method": "optB86b-vdW", "program": "VASP 6.6.1", "values": {"volume": 26.74, "a": 12.134, "b": 7.966, "c": 23.593, "β": 100}, "minus_measured": {"volume": -0.61, "a": -0.188, "b": -0.08, "c": 0.019, "β": -0.62}, "volume_above_measured_percent": -2.2}, {"method": "optB88-vdW", "program": "VASP 6.6.1", "values": {"volume": 27.01, "a": 12.176, "b": 7.99, "c": 23.677, "β": 99.92}, "minus_measured": {"volume": -0.34, "a": -0.146, "b": -0.056, "c": 0.103, "β": -0.7}, "volume_above_measured_percent": -1.2}, {"method": "PBE+D3", "program": "our DFT code", "values": {"volume": 26.77, "a": 12.14, "b": 7.985, "c": 23.56, "β": 100.1}, "minus_measured": {"volume": -0.58, "a": -0.182, "b": -0.061, "c": -0.014, "β": -0.52}, "volume_above_measured_percent": -2.1, "vCPU_hours": 0.55, "longest_run": "Our DFT code, PBE+D3 single point (42 atoms, 9 k-points, spin-polarised): 52 s on 16 vCPUs (Intel Xeon)"}, {"method": "rev-vdW-DF2", "program": "VASP 6.6.1", "values": {"volume": 26.9, "a": 12.155, "b": 7.995, "c": 23.609, "β": 99.95}, "minus_measured": {"volume": -0.45, "a": -0.167, "b": -0.051, "c": 0.035, "β": -0.67}, "volume_above_measured_percent": -1.6}, {"method": "revPBE+D3", "program": "our DFT code", "values": {"volume": 26.46, "a": 12.1, "b": 7.923, "c": 23.542, "β": 99.97}, "minus_measured": {"volume": -0.89, "a": -0.222, "b": -0.123, "c": -0.032, "β": -0.65}, "volume_above_measured_percent": -3.2, "vCPU_hours": 0.37, "longest_run": "Our DFT code, revPBE+D3 single point with band energies (42 atoms, 12 k-points, bands at 37 k-points): 21 s on 16 vCPUs (AMD EPYC)"}, {"method": "rVV10", "program": "VASP 6.6.1", "values": {"volume": 26.94, "a": 12.138, "b": 7.992, "c": 23.65, "β": 99.53}, "minus_measured": {"volume": -0.41, "a": -0.184, "b": -0.054, "c": 0.076, "β": -1.09}, "volume_above_measured_percent": -1.5}, {"method": "vdW-DF-cx", "program": "VASP 6.6.1", "values": {"volume": 26.92, "a": 12.166, "b": 7.997, "c": 23.614, "β": 100.21}, "minus_measured": {"volume": -0.43, "a": -0.156, "b": -0.049, "c": 0.04, "β": -0.41}, "volume_above_measured_percent": -1.6}, {"method": "vdW-DF2", "program": "VASP 6.6.1", "values": {"volume": 29.5, "a": 12.592, "b": 8.229, "c": 24.275, "β": 99.91}, "minus_measured": {"volume": 2.15, "a": 0.27, "b": 0.183, "c": 0.701, "β": -0.71}, "volume_above_measured_percent": 7.9}, {"method": "vdW-DF3-opt2", "program": "VASP 6.6.1", "values": {"volume": 26.29, "a": 12.034, "b": 7.931, "c": 23.481, "β": 99.72}, "minus_measured": {"volume": -1.06, "a": -0.288, "b": -0.115, "c": -0.093, "β": -0.9}, "volume_above_measured_percent": -3.9}], "meta-GGAs": [{"method": "LAK", "program": "VASP 6.6.1", "values": {"volume": 27.92, "a": 12.379, "b": 8.106, "c": 23.746, "β": 100.25}, "minus_measured": {"volume": 0.57, "a": 0.057, "b": 0.06, "c": 0.172, "β": -0.37}, "volume_above_measured_percent": 2.1}, {"method": "MS2", "program": "VASP 6.6.1", "values": {"volume": 28.84, "a": 12.576, "b": 8.239, "c": 23.835, "β": 101.17}, "minus_measured": {"volume": 1.49, "a": 0.254, "b": 0.193, "c": 0.261, "β": 0.55}, "volume_above_measured_percent": 5.5}, {"method": "revTPSS", "program": "VASP 6.6.1", "values": {"volume": 29.79, "a": 12.729, "b": 8.341, "c": 24.069, "β": 101.64}, "minus_measured": {"volume": 2.44, "a": 0.407, "b": 0.295, "c": 0.495, "β": 1.02}, "volume_above_measured_percent": 8.9}, {"method": "r²SCAN", "program": "our DFT code", "values": {"volume": 28.48, "a": 12.494, "b": 8.177, "c": 23.846, "β": 100.86}, "minus_measured": {"volume": 1.13, "a": 0.172, "b": 0.131, "c": 0.272, "β": 0.24}, "volume_above_measured_percent": 4.2, "vCPU_hours": 0.87, "longest_run": "Our DFT code, r²SCAN single point (42 atoms, 36 k-points): 73 s on 16 vCPUs (Intel Xeon)"}, {"method": "r²SCAN", "program": "VASP 6.6.1", "values": {"volume": 28.5, "a": 12.49, "b": 8.177, "c": 23.868, "β": 100.87}, "minus_measured": {"volume": 1.15, "a": 0.168, "b": 0.131, "c": 0.294, "β": 0.25}, "volume_above_measured_percent": 4.2}, {"method": "r²SCAN", "program": "ABINIT 10.8.3", "values": {"volume": 28.64, "a": 12.509, "b": 8.191, "c": 23.909, "β": 100.91}, "minus_measured": {"volume": 1.29, "a": 0.187, "b": 0.145, "c": 0.335, "β": 0.29}, "volume_above_measured_percent": 4.7}, {"method": "r²SCAN+D3", "program": "our DFT code", "values": {"volume": 26.9, "a": 12.192, "b": 8.001, "c": 23.54, "β": 100.24}, "minus_measured": {"volume": -0.45, "a": -0.13, "b": -0.045, "c": -0.034, "β": -0.38}, "volume_above_measured_percent": -1.6, "vCPU_hours": 0.63, "longest_run": "Our DFT code, r²SCAN+D3 single point with band energies (42 atoms, 12 k-points, bands at 26 k-points): 37 s on 16 vCPUs (AMD EPYC)"}, {"method": "r²SCAN+D4", "program": "our DFT code", "values": {"volume": 27.38, "a": 12.283, "b": 8.056, "c": 23.639, "β": 100.44}, "minus_measured": {"volume": 0.03, "a": -0.039, "b": 0.01, "c": 0.065, "β": -0.18}, "volume_above_measured_percent": 0.1, "vCPU_hours": 0.74, "longest_run": "Our DFT code, r²SCAN+D4 single point with band energies (42 atoms, 9 k-points, bands at 26 k-points): 89 s on 16 vCPUs (Intel Xeon)"}, {"method": "r²SCAN+rVV10", "program": "our DFT code", "values": {"volume": 26.82, "a": 12.175, "b": 7.989, "c": 23.532, "β": 100.16}, "minus_measured": {"volume": -0.53, "a": -0.147, "b": -0.057, "c": -0.042, "β": -0.46}, "volume_above_measured_percent": -1.9, "vCPU_hours": 0.97, "longest_run": "Our DFT code, r²SCAN+rVV10 single point (42 atoms, 36 k-points): 76 s on 16 vCPUs (Intel Xeon)"}], "hybrid functionals": [{"method": "B3LYP", "program": "our DFT code", "values": {"volume": 32.77, "a": 13.341, "b": 8.587, "c": 24.607, "β": 102.45}, "minus_measured": {"volume": 5.42, "a": 1.019, "b": 0.541, "c": 1.033, "β": 1.83}, "volume_above_measured_percent": 19.8, "vCPU_hours": 3.2, "longest_run": "Our DFT code, B3LYP relaxation (42 atoms, 9 k-points, 10 steps): 2.3 min on 32 vCPUs (AMD EPYC)"}, {"method": "HSE06", "program": "our DFT code", "values": {"volume": 30.13, "a": 12.848, "b": 8.365, "c": 24.07, "β": 101.94}, "minus_measured": {"volume": 2.78, "a": 0.526, "b": 0.319, "c": 0.496, "β": 1.32}, "volume_above_measured_percent": 10.2, "vCPU_hours": 3.2, "longest_run": "Our DFT code, HSE06 relaxation (42 atoms, 9 k-points, 8 steps): 2.2 min on 32 vCPUs (Intel Xeon)"}, {"method": "HSE06", "program": "VASP 6.6.1", "values": {"volume": 30.17, "a": 12.849, "b": 8.374, "c": 24.066, "β": 101.89}, "minus_measured": {"volume": 2.82, "a": 0.527, "b": 0.328, "c": 0.492, "β": 1.27}, "volume_above_measured_percent": 10.3}, {"method": "HSE06+D3", "program": "our DFT code", "values": {"volume": 25.74, "a": 11.981, "b": 7.879, "c": 23.258, "β": 100}, "minus_measured": {"volume": -1.61, "a": -0.341, "b": -0.167, "c": -0.316, "β": -0.62}, "volume_above_measured_percent": -5.9, "vCPU_hours": 2.4, "longest_run": "Our DFT code, HSE06+D3 relaxation (42 atoms, 9 k-points, 8 steps): 91 s on 32 vCPUs (AMD EPYC)"}, {"method": "HSEsol", "program": "our DFT code", "values": {"volume": 27.7, "a": 12.358, "b": 8.127, "c": 23.597, "β": 100.92}, "minus_measured": {"volume": 0.35, "a": 0.036, "b": 0.081, "c": 0.023, "β": 0.3}, "volume_above_measured_percent": 1.3, "vCPU_hours": 9.5, "longest_run": "Our DFT code, HSEsol relaxation (42 atoms, 9 k-points, 6 steps): 10 min on 32 vCPUs (AMD EPYC)"}, {"method": "PBE0", "program": "our DFT code", "values": {"volume": 30.09, "a": 12.831, "b": 8.368, "c": 24.055, "β": 101.93}, "minus_measured": {"volume": 2.74, "a": 0.509, "b": 0.322, "c": 0.481, "β": 1.31}, "volume_above_measured_percent": 10.0, "vCPU_hours": 3.1, "longest_run": "Our DFT code, PBE0 relaxation (42 atoms, 9 k-points, 9 steps): 2.8 min on 32 vCPUs (AMD EPYC)"}, {"method": "r²SCAN0", "program": "our DFT code", "values": {"volume": 28.41, "a": 12.498, "b": 8.193, "c": 23.751, "β": 101.08}, "minus_measured": {"volume": 1.06, "a": 0.176, "b": 0.147, "c": 0.177, "β": 0.46}, "volume_above_measured_percent": 3.9, "vCPU_hours": 3.1, "longest_run": "Our DFT code, r²SCAN0 relaxation (42 atoms, 9 k-points, 8 steps): 2.8 min on 32 vCPUs (AMD EPYC)"}, {"method": "r²SCANh", "program": "our DFT code", "values": {"volume": 28.44, "a": 12.49, "b": 8.181, "c": 23.816, "β": 100.96}, "minus_measured": {"volume": 1.09, "a": 0.168, "b": 0.135, "c": 0.242, "β": 0.34}, "volume_above_measured_percent": 4.0, "vCPU_hours": 2.0, "longest_run": "Our DFT code, r²SCANh relaxation (42 atoms, 9 k-points, 6 steps): 75 s on 32 vCPUs (AMD EPYC)"}]}, "without_a_value": [{"methods": ["SCAN in VASP"], "why": "Our set-up doesn't run it."}, {"methods": ["r²SCAN-L in VASP"], "why": "Our set-up doesn't run it."}, {"methods": ["OFR2 in VASP"], "why": "Our set-up doesn't run it."}]}